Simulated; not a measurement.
{"formula": "DyAs", "space_group": "Fm-3m", "property": "magnetic order and moments", "units": {}, "notes": ["A real order can be non-collinear, or repeat over a longer distance than any of the few arrangements that are calculated.", "A calculated order is given here only by its sort, so an antiferromagnetic one may have another pattern than the measured one.", "The measured volume is a single paper's, mostly at room temperature, and other papers' can differ from it by 1 or 2%.", "The starting structure is a measured one from the Crystallography Open Database, with 2 atoms in the primitive cell.", "Our PAW files hold the 4f electrons of Dy in the core, as those of a trivalent ion, so its 4f moments and levels are left out unless a method treats that shell by name.", "A method without structure_from relaxed the crystal itself. Its time sums all of its runs on this crystal, with any search of magnetic orders. A method with structure_from starts from that ground state, whose runs its time leaves out, and so does one with relaxed_again_from, which then relaxes the crystal by its own method. Runs on elements and free atoms, which many crystals share, are mostly left out too. Machines differ, so like runs' times can differ severalfold. K-points are counted before symmetry."], "measured": [{"quantity": "magnetic order", "value": "antiferromagnetic", "conditions": "at 0.4 K, from the magnetoresistance, on a film", "source": "Mao et al., arXiv:cond-mat/9909332, 1999", "remark": "The calculation holds the 4f electrons of Dy in the core, and so leaves out their moments."}], "calculated": {"the local density approximation": [{"method": "LDA, among collinear orders", "program": "our DFT code", "values": {"magnetic order": "none"}, "volume_above_measured_percent": -5.4, "vCPU_hours": 0.041, "longest_run": "Our DFT code, LDA relaxation (2 atoms, 2,000 k-points, 5 steps): 13 s on 4 vCPUs (Intel Xeon)"}], "GGAs": [{"method": "AM05, among collinear orders", "program": "VASP 6.6.1", "values": {"magnetic order": "none"}, "volume_above_measured_percent": -2.5}, {"method": "BLYP, among collinear orders", "program": "our DFT code", "values": {"magnetic order": "none"}, "volume_above_measured_percent": 6.9, "vCPU_hours": 0.052, "longest_run": "Our DFT code, BLYP relaxation (2 atoms, 16×16×16 k-mesh, 4 steps): 12 s on 4 vCPUs (Intel Xeon)"}, {"method": "PBE, among collinear orders", "program": "VASP 6.6.1", "values": {"magnetic order": "none"}, "volume_above_measured_percent": 1.9}, {"method": "PBE, among collinear orders", "program": "our DFT code", "values": {"magnetic order": "none"}, "volume_above_measured_percent": 1.9, "vCPU_hours": 0.044, "longest_run": "Our DFT code, PBE relaxation (2 atoms, 16×16×16 k-mesh, 4 steps): 15 s on 4 vCPUs (Intel Xeon)"}, {"method": "PBEsol, among collinear orders", "program": "our DFT code", "values": {"magnetic order": "none"}, "volume_above_measured_percent": -2.5, "vCPU_hours": 0.042, "longest_run": "Our DFT code, PBEsol relaxation (2 atoms, 16×16×16 k-mesh, 4 steps): 15 s on 4 vCPUs (Intel Xeon)"}, {"method": "PBEsol, among collinear orders", "program": "VASP 6.6.1", "values": {"magnetic order": "none"}, "volume_above_measured_percent": -2.5}, {"method": "revPBE, among collinear orders", "program": "our DFT code", "values": {"magnetic order": "none"}, "volume_above_measured_percent": 4.1, "vCPU_hours": 0.049, "longest_run": "Our DFT code, revPBE relaxation (2 atoms, 16×16×16 k-mesh, 4 steps): 16 s on 4 vCPUs (Intel Xeon)"}, {"method": "RPBE, among collinear orders", "program": "our DFT code", "values": {"magnetic order": "none"}, "volume_above_measured_percent": 4.9, "vCPU_hours": 0.042, "longest_run": "Our DFT code, RPBE relaxation (2 atoms, 16×16×16 k-mesh, 4 steps): 12 s on 4 vCPUs (Intel Xeon)"}], "GGAs with dispersion forces": [{"method": "BEEF-vdW, among collinear orders", "program": "VASP 6.6.1", "values": {"magnetic order": "none"}, "volume_above_measured_percent": 2.8}, {"method": "optB86b-vdW, among collinear orders", "program": "VASP 6.6.1", "values": {"magnetic order": "none"}, "volume_above_measured_percent": -0.6}, {"method": "optB88-vdW, among collinear orders", "program": "VASP 6.6.1", "values": {"magnetic order": "none"}, "volume_above_measured_percent": 1.1}, {"method": "PBE+D3, among collinear orders", "program": "our DFT code", "values": {"magnetic order": "none"}, "volume_above_measured_percent": -1.9, "vCPU_hours": 0.042, "longest_run": "Our DFT code, PBE+D3 relaxation (2 atoms, 16×16×16 k-mesh, 4 steps): 15 s on 4 vCPUs (Intel Xeon)"}, {"method": "rev-vdW-DF2, among collinear orders", "program": "VASP 6.6.1", "values": {"magnetic order": "none"}, "volume_above_measured_percent": -0.3}, {"method": "revPBE+D3, among collinear orders", "program": "our DFT code", "values": {"magnetic order": "none"}, "volume_above_measured_percent": -3.2, "vCPU_hours": 0.041, "longest_run": "Our DFT code, revPBE+D3 relaxation (2 atoms, 12×12×12 k-mesh, 7 steps): 10 s on 4 vCPUs (Intel Xeon)"}, {"method": "rVV10, among collinear orders", "program": "VASP 6.6.1", "values": {"magnetic order": "none"}, "volume_above_measured_percent": 3.9}, {"method": "vdW-DF-cx, among collinear orders", "program": "VASP 6.6.1", "values": {"magnetic order": "none"}, "volume_above_measured_percent": -1.8}, {"method": "vdW-DF2, among collinear orders", "program": "VASP 6.6.1", "values": {"magnetic order": "none"}, "volume_above_measured_percent": 9.6}, {"method": "vdW-DF3-opt2, among collinear orders", "program": "VASP 6.6.1", "values": {"magnetic order": "none"}, "volume_above_measured_percent": -0.7}], "meta-GGAs": [{"method": "LAK, among collinear orders", "program": "VASP 6.6.1", "values": {"magnetic order": "none"}, "volume_above_measured_percent": 5.0}, {"method": "MS2, among collinear orders", "program": "VASP 6.6.1", "values": {"magnetic order": "none"}, "volume_above_measured_percent": -1.2}, {"method": "revTPSS, among collinear orders", "program": "VASP 6.6.1", "values": {"magnetic order": "none"}, "volume_above_measured_percent": -0.8}, {"method": "r²SCAN+D3, among collinear orders", "program": "our DFT code", "values": {"magnetic order": "none"}, "volume_above_measured_percent": -0.5, "vCPU_hours": 0.071, "longest_run": "Our DFT code, r²SCAN+D3 relaxation (2 atoms, 16×16×16 k-mesh, 4 steps): 25 s on 4 vCPUs (Intel Xeon)"}, {"method": "r²SCAN+D4, among collinear orders", "program": "our DFT code", "values": {"magnetic order": "none"}, "volume_above_measured_percent": 0.2, "vCPU_hours": 0.06, "longest_run": "Our DFT code, r²SCAN+D4 relaxation (2 atoms, 12×12×12 k-mesh, 4 steps): 17 s on 4 vCPUs (Intel Xeon)"}, {"method": "r²SCAN+rVV10, among collinear orders", "program": "our DFT code", "values": {"magnetic order": "none"}, "volume_above_measured_percent": -0.1, "vCPU_hours": 0.089, "longest_run": "Our DFT code, r²SCAN+rVV10 relaxation (2 atoms, 12×12×12 k-mesh, 4 steps): 24 s on 4 vCPUs (Intel Xeon)"}, {"method": "r²SCAN, among collinear orders", "program": "our DFT code", "values": {"magnetic order": "none"}, "volume_above_measured_percent": 1.1, "vCPU_hours": 0.059, "longest_run": "Our DFT code, r²SCAN relaxation (2 atoms, 16×16×16 k-mesh, 4 steps): 16 s on 4 vCPUs (Intel Xeon)"}, {"method": "r²SCAN, among collinear orders", "program": "VASP 6.6.1", "values": {"magnetic order": "none"}, "volume_above_measured_percent": 1.1}, {"method": "SCAN, among collinear orders", "program": "VASP 6.6.1", "values": {"magnetic order": "none"}, "volume_above_measured_percent": -0.3}], "hybrid functionals": [{"method": "B3LYP, among a few collinear orders from r²SCAN's search", "program": "our DFT code", "values": {"magnetic order": "none"}, "volume_above_measured_percent": 5.2, "vCPU_hours": 0.67, "longest_run": "Our DFT code, B3LYP relaxation (2 atoms, 1,024 k-points, 5 steps): 2.3 min on 16 vCPUs (AMD EPYC)"}, {"method": "HSE06+D3, among a few collinear orders from r²SCAN's search", "program": "our DFT code", "values": {"magnetic order": "none"}, "volume_above_measured_percent": -4.0, "vCPU_hours": 0.64, "longest_run": "Our DFT code, HSE06+D3 relaxation (2 atoms, 1,024 k-points, 5 steps): 2.0 min on 16 vCPUs (AMD EPYC)"}, {"method": "HSE06, among a few collinear orders from r²SCAN's search", "program": "our DFT code", "values": {"magnetic order": "none"}, "volume_above_measured_percent": 1.1, "vCPU_hours": 0.28, "longest_run": "Our DFT code, HSE06 relaxation (2 atoms, 1,024 k-points, 2 steps): 48 s on 16 vCPUs (AMD EPYC)"}, {"method": "HSEsol, among a few collinear orders from r²SCAN's search", "program": "our DFT code", "values": {"magnetic order": "none"}, "volume_above_measured_percent": -1.8, "vCPU_hours": 0.62, "longest_run": "Our DFT code, HSEsol relaxation (2 atoms, 1,024 k-points, 5 steps): 2.1 min on 16 vCPUs (AMD EPYC)"}, {"method": "PBE0, among a few collinear orders from r²SCAN's search", "program": "our DFT code", "values": {"magnetic order": "none"}, "volume_above_measured_percent": 1.3, "vCPU_hours": 1.2, "longest_run": "Our DFT code, PBE0 relaxation (2 atoms, 1,024 k-points, 4 steps): 4.2 min on 16 vCPUs (Intel Xeon)"}, {"method": "r²SCAN0, among a few collinear orders from r²SCAN's search", "program": "our DFT code", "values": {"magnetic order": "none"}, "volume_above_measured_percent": 1.0, "vCPU_hours": 0.89, "longest_run": "Our DFT code, r²SCAN0 relaxation (2 atoms, 1,024 k-points, 4 steps): 3.1 min on 16 vCPUs (Intel Xeon)"}, {"method": "r²SCANh, among a few collinear orders from r²SCAN's search", "program": "our DFT code", "values": {"magnetic order": "none"}, "volume_above_measured_percent": 1.1, "vCPU_hours": 0.31, "longest_run": "Our DFT code, r²SCANh relaxation (2 atoms, 1,024 k-points, 2 steps): 56 s on 16 vCPUs (AMD EPYC)"}]}, "without_a_value": [{"methods": ["HSE06 in VASP"], "why": "Our set-up doesn't run it."}, {"methods": ["r²SCAN in ABINIT"], "why": "Our set-up doesn't run it."}, {"methods": ["r²SCAN-L in VASP"], "why": "Our set-up doesn't run it."}, {"methods": ["OFR2 in VASP"], "why": "Our set-up doesn't run it."}]}